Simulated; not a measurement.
{"formula": "ErVO4", "space_group": "I4_1/amd", "property": "magnetic order and moments", "units": {}, "notes": ["A real order can be non-collinear, or repeat over a longer distance than any of the few arrangements that are calculated.", "A calculated order is given here only by its sort, so an antiferromagnetic one may have another pattern than the measured one.", "The measured volume is a single paper's, mostly at room temperature, and other papers' can differ from it by 1 or 2%.", "The starting structure is a measured one from the Crystallography Open Database, with 12 atoms in the primitive cell.", "Our PAW files hold the 4f electrons of Er in the core, as those of a trivalent ion, so its 4f moments and levels are left out unless a method treats that shell by name.", "The ground states with a U are in PBE+U (U = 2.4 eV on V).", "A method without structure_from relaxed the crystal itself. Its time sums all of its runs on this crystal, with any search of magnetic orders. A method with structure_from starts from that ground state, whose runs its time leaves out, and so does one with relaxed_again_from, which then relaxes the crystal by its own method. Runs on elements and free atoms, which many crystals share, are mostly left out too. Machines differ, so like runs' times can differ severalfold. K-points are counted before symmetry."], "measured": [{"quantity": "magnetic order", "value": "antiferromagnetic", "conditions": "at low temperature", "source": "quoted by Palacios et al., Journal of Solid State Chemistry, 2022", "remark": "The calculation holds the 4f electrons of Er in the core, and so leaves out their moments."}], "calculated": {"the local density approximation": [{"method": "LDA, among collinear orders", "program": "our DFT code", "values": {"magnetic order": "none"}, "volume_above_measured_percent": -5.6, "vCPU_hours": 0.03, "longest_run": "Our DFT code, LDA relaxation (12 atoms, 4×4×4 k-mesh, 5 steps): 6 s on 4 vCPUs (AMD EPYC)"}], "GGAs": [{"method": "AM05, among collinear orders", "program": "VASP 6.6.1", "values": {"magnetic order": "none"}, "volume_above_measured_percent": -1.9}, {"method": "BLYP, among collinear orders", "program": "our DFT code", "values": {"magnetic order": "none"}, "volume_above_measured_percent": 3.8, "vCPU_hours": 0.039, "longest_run": "Our DFT code, BLYP relaxation (12 atoms, 4×4×4 k-mesh, 6 steps): 8 s on 4 vCPUs (AMD EPYC)"}, {"method": "PBE, among collinear orders", "program": "our DFT code", "values": {"magnetic order": "none"}, "volume_above_measured_percent": 1.0, "vCPU_hours": 0.042, "longest_run": "Our DFT code, PBE relaxation (12 atoms, 4×4×4 k-mesh, 6 steps): 7 s on 4 vCPUs (AMD EPYC)"}, {"method": "PBEsol, among collinear orders", "program": "our DFT code", "values": {"magnetic order": "none"}, "volume_above_measured_percent": -2.6, "vCPU_hours": 0.046, "longest_run": "Our DFT code, PBEsol single point (12 atoms, 4×4×4 k-mesh, spin-polarised): 9 s on 4 vCPUs (Intel Xeon)"}, {"method": "revPBE, among collinear orders", "program": "our DFT code", "values": {"magnetic order": "none"}, "volume_above_measured_percent": 3.2, "vCPU_hours": 0.034, "longest_run": "Our DFT code, revPBE relaxation (12 atoms, 4×4×4 k-mesh, 6 steps): 8 s on 4 vCPUs (AMD EPYC)"}, {"method": "RPBE, among collinear orders", "program": "our DFT code", "values": {"magnetic order": "none"}, "volume_above_measured_percent": 4.1, "vCPU_hours": 0.05, "longest_run": "Our DFT code, RPBE relaxation (12 atoms, 4×4×4 k-mesh, 6 steps): 17 s on 4 vCPUs (Intel Xeon)"}], "GGAs with dispersion forces": [{"method": "BEEF-vdW, among collinear orders", "program": "VASP 6.6.1", "values": {"magnetic order": "none"}, "volume_above_measured_percent": 2.3}, {"method": "optB86b-vdW, among collinear orders", "program": "VASP 6.6.1", "values": {"magnetic order": "none"}, "volume_above_measured_percent": -0.9}, {"method": "optB88-vdW, among collinear orders", "program": "VASP 6.6.1", "values": {"magnetic order": "none"}, "volume_above_measured_percent": -0.1}, {"method": "PBE+D3, among collinear orders", "program": "our DFT code", "values": {"magnetic order": "none"}, "volume_above_measured_percent": -0.8, "vCPU_hours": 0.043, "longest_run": "Our DFT code, PBE+D3 relaxation (12 atoms, 4×4×4 k-mesh, 8 steps): 10 s on 4 vCPUs (AMD EPYC)"}, {"method": "rev-vdW-DF2, among collinear orders", "program": "VASP 6.6.1", "values": {"magnetic order": "none"}, "volume_above_measured_percent": -0.7}, {"method": "revPBE+D3, among collinear orders", "program": "our DFT code", "values": {"magnetic order": "none"}, "volume_above_measured_percent": -0.4, "vCPU_hours": 0.039, "longest_run": "Our DFT code, revPBE+D3 relaxation (12 atoms, 4×4×4 k-mesh, 7 steps): 9 s on 4 vCPUs (AMD EPYC)"}, {"method": "rVV10, among collinear orders", "program": "VASP 6.6.1", "values": {"magnetic order": "none"}, "volume_above_measured_percent": 1.7}, {"method": "vdW-DF-cx, among collinear orders", "program": "VASP 6.6.1", "values": {"magnetic order": "none"}, "volume_above_measured_percent": -1.7}, {"method": "vdW-DF2, among collinear orders", "program": "VASP 6.6.1", "values": {"magnetic order": "none"}, "volume_above_measured_percent": 5.5}, {"method": "vdW-DF3-opt2, among collinear orders", "program": "VASP 6.6.1", "values": {"magnetic order": "none"}, "volume_above_measured_percent": -1.2}], "meta-GGAs": [{"method": "LAK, among collinear orders", "program": "VASP 6.6.1", "values": {"magnetic order": "none"}, "volume_above_measured_percent": 0.3}, {"method": "MS2, among collinear orders", "program": "VASP 6.6.1", "values": {"magnetic order": "none"}, "volume_above_measured_percent": -2.2}, {"method": "revTPSS, among collinear orders", "program": "VASP 6.6.1", "values": {"magnetic order": "none"}, "volume_above_measured_percent": -0.5}, {"method": "r²SCAN+D3, among collinear orders", "program": "our DFT code", "values": {"magnetic order": "none"}, "volume_above_measured_percent": -2.4, "vCPU_hours": 0.042, "longest_run": "Our DFT code, r²SCAN+D3 relaxation (12 atoms, 4×4×4 k-mesh, 6 steps): 6 s on 4 vCPUs (AMD EPYC)"}, {"method": "r²SCAN+D4, among collinear orders", "program": "our DFT code", "values": {"magnetic order": "none"}, "volume_above_measured_percent": -2.3, "vCPU_hours": 0.044, "longest_run": "Our DFT code, r²SCAN+D4 relaxation (12 atoms, 4×4×4 k-mesh, 6 steps): 6 s on 4 vCPUs (AMD EPYC)"}, {"method": "r²SCAN+rVV10, among collinear orders", "program": "our DFT code", "values": {"magnetic order": "none"}, "volume_above_measured_percent": -2.6, "vCPU_hours": 0.05, "longest_run": "Our DFT code, r²SCAN+rVV10 single point with band energies (12 atoms, 4×4×4 k-mesh, bands at 60 k-points): 10 s on 4 vCPUs (Intel Xeon)"}, {"method": "r²SCAN, among collinear orders", "program": "our DFT code", "values": {"magnetic order": "none"}, "volume_above_measured_percent": -1.7, "vCPU_hours": 0.068, "longest_run": "Our DFT code, r²SCAN single point (12 atoms, 4×4×4 k-mesh, spin-polarised): 10 s on 4 vCPUs (AMD EPYC)"}, {"method": "r²SCAN, among collinear orders", "program": "VASP 6.6.1", "values": {"magnetic order": "none"}, "volume_above_measured_percent": -1.6}, {"method": "SCAN, among collinear orders", "program": "VASP 6.6.1", "values": {"magnetic order": "none"}, "volume_above_measured_percent": -2.7}], "functionals with a Hubbard U": [{"method": "PBE+U, among collinear orders", "program": "our DFT code", "values": {"magnetic order": "none"}, "volume_above_measured_percent": 1.2, "vCPU_hours": 0.049, "longest_run": "Our DFT code, PBE+U relaxation (12 atoms, 4×4×4 k-mesh, 7 steps): 11 s on 4 vCPUs (AMD EPYC)"}], "hybrid functionals": [{"method": "B3LYP, among a few collinear orders from r²SCAN's search", "program": "our DFT code", "values": {"magnetic order": "none"}, "volume_above_measured_percent": 0.8, "vCPU_hours": 0.48, "longest_run": "Our DFT code, B3LYP relaxation (12 atoms, 3×3×3 k-mesh, 5 steps): 66 s on 16 vCPUs (AMD EPYC)"}, {"method": "HSE06+D3, among a few collinear orders from r²SCAN's search", "program": "our DFT code", "values": {"magnetic order": "none"}, "volume_above_measured_percent": -3.8, "vCPU_hours": 0.59, "longest_run": "Our DFT code, HSE06+D3 relaxation (12 atoms, 3×3×3 k-mesh, 5 steps): 86 s on 16 vCPUs (Intel Xeon)"}, {"method": "HSE06, among a few collinear orders from r²SCAN's search", "program": "our DFT code", "values": {"magnetic order": "none"}, "volume_above_measured_percent": -1.7, "vCPU_hours": 0.41, "longest_run": "Our DFT code, HSE06 relaxation (12 atoms, 3×3×3 k-mesh, 4 steps): 60 s on 16 vCPUs (Intel Xeon)"}, {"method": "HSEsol, among a few collinear orders from r²SCAN's search", "program": "our DFT code", "values": {"magnetic order": "none"}, "volume_above_measured_percent": -4.2, "vCPU_hours": 0.52, "longest_run": "Our DFT code, HSEsol relaxation (12 atoms, 3×3×3 k-mesh, 5 steps): 72 s on 16 vCPUs (Intel Xeon)"}, {"method": "PBE0, among a few collinear orders from r²SCAN's search", "program": "our DFT code", "values": {"magnetic order": "none"}, "volume_above_measured_percent": -1.8, "vCPU_hours": 0.54, "longest_run": "Our DFT code, PBE0 relaxation (12 atoms, 3×3×3 k-mesh, 4 steps): 90 s on 16 vCPUs (AMD EPYC)"}, {"method": "r²SCAN0, among a few collinear orders from r²SCAN's search", "program": "our DFT code", "values": {"magnetic order": "none"}, "volume_above_measured_percent": -3.2, "vCPU_hours": 0.39, "longest_run": "Our DFT code, r²SCAN0 relaxation (12 atoms, 3×3×3 k-mesh, 6 steps): 50 s on 16 vCPUs (AMD EPYC)"}, {"method": "r²SCANh, among a few collinear orders from r²SCAN's search", "program": "our DFT code", "values": {"magnetic order": "none"}, "volume_above_measured_percent": -2.4, "vCPU_hours": 0.43, "longest_run": "Our DFT code, r²SCANh relaxation (12 atoms, 3×3×3 k-mesh, 5 steps): 69 s on 16 vCPUs (Intel Xeon)"}]}, "without_a_value": [{"methods": ["OFR2 in VASP"], "why": "Our set-up doesn't run it."}]}